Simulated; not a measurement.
{"formula": "P4O10", "space_group": "R3c", "property": "formation and cohesive energy", "units": {"formation energy": "eV per atom"}, "notes": ["A measured enthalpy of formation is usually for about 298 K, and from the elements in their standard states. It includes zero-point motion and the heat that the compound and its elements take up from 0 K, which a calculated formation energy leaves out.", "The measured volume is a single paper's, mostly at room temperature, and other papers' can differ from it by 1 or 2%.", "The starting structure is a measured one from the Crystallography Open Database, with 28 atoms in the primitive cell.", "A method without structure_from relaxed the crystal itself. Its time sums all of its runs on this crystal, with any search of magnetic orders. A method with structure_from starts from that ground state, whose runs its time leaves out, and so does one with relaxed_again_from, which then relaxes the crystal by its own method. Runs on elements and free atoms, which many crystals share, are mostly left out too. Machines differ, so like runs' times can differ severalfold. K-points are counted before symmetry."], "caution": "Some of these results are doubtful; see the notes after them.", "measured": [{"quantity": "enthalpy of formation", "value": -2.229, "conditions": "from a thermodynamic assessment, taken here to be of the form with space group R3c", "source": "quoted by Huang et al., Scientific Reports, 2015", "remark": "Measured enthalpies take phosphorus as white or red, and white lies well above the black form that is calculated."}], "calculated": {"learned potentials": [{"method": "MACE-MPA-0 (a learned potential that was trained on PBE), at its own relaxed structure and not DFT's", "program": "UPET 0.3.1; MACE 0.3.16; ASE 3.30", "values": {"formation energy": -1.886}, "minus_measured": {"formation energy": 0.343}, "vCPU_hours": 0.77, "longest_run": "The learned potentials MACE-MPA-0, PET-MAD, PET-OMat and PET-OMATPES, relaxation in each (28 atoms): 2.3 min on 4 vCPUs (Intel Xeon)", "time_is_shared_with": ["PET-MAD", "PET-OMATPES", "PET-OMat"]}, {"method": "PET-MAD (a learned potential that was trained on r²SCAN), at its own relaxed structure and not DFT's", "program": "UPET 0.3.1; MACE 0.3.16; ASE 3.30", "values": {"formation energy": -2.074}, "minus_measured": {"formation energy": 0.155}, "vCPU_hours": 0.77, "longest_run": "The learned potentials MACE-MPA-0, PET-MAD, PET-OMat and PET-OMATPES, relaxation in each (28 atoms): 2.3 min on 4 vCPUs (Intel Xeon)", "time_is_shared_with": ["PET-OMATPES", "PET-OMat", "MACE-MPA-0"]}, {"method": "PET-OMat (a learned potential that was trained on PBE), at its own relaxed structure and not DFT's", "program": "UPET 0.3.1; MACE 0.3.16; ASE 3.30", "values": {"formation energy": -1.935}, "minus_measured": {"formation energy": 0.294}, "vCPU_hours": 0.77, "longest_run": "The learned potentials MACE-MPA-0, PET-MAD, PET-OMat and PET-OMATPES, relaxation in each (28 atoms): 2.3 min on 4 vCPUs (Intel Xeon)", "time_is_shared_with": ["PET-MAD", "PET-OMATPES", "MACE-MPA-0"]}, {"method": "PET-OMATPES (a learned potential that was trained on r²SCAN), at its own relaxed structure and not DFT's", "program": "UPET 0.3.1; MACE 0.3.16; ASE 3.30", "values": {"formation energy": -2.065}, "minus_measured": {"formation energy": 0.164}, "vCPU_hours": 0.77, "longest_run": "The learned potentials MACE-MPA-0, PET-MAD, PET-OMat and PET-OMATPES, relaxation in each (28 atoms): 2.3 min on 4 vCPUs (Intel Xeon)", "time_is_shared_with": ["PET-MAD", "PET-OMat", "MACE-MPA-0"]}], "the local density approximation": [{"method": "LDA", "program": "our DFT code", "notes": ["Its PAW files were made for PBE, and in tests two programs' LDA formation energies typically differed by 0.01 eV per atom, and by 0.02 in oxides."], "values": {"formation energy": -2.232}, "minus_measured": {"formation energy": -0.003}, "volume_above_measured_percent": -7.8, "vCPU_hours": 0.24, "longest_run": "Our DFT code, LDA relaxation (28 atoms, 3×3×3 k-mesh, 8 steps): 38 s on 4 vCPUs (Intel Xeon)"}], "GGAs": [{"method": "BLYP", "program": "our DFT code", "caution": "Some of these results are doubtful; see the notes after them.", "values": {"formation energy": -1.898}, "minus_measured": {"formation energy": 0.331}, "volume_above_measured_percent": 42.4, "vCPU_hours": 0.27, "longest_run": "Our DFT code, BLYP relaxation (28 atoms, 3×3×3 k-mesh, 12 steps): 78 s on 4 vCPUs (Intel Xeon)"}, {"method": "PBE", "program": "VASP 6.6.1", "caution": "Some of these results are doubtful; see the notes after them.", "values": {"formation energy": -1.933}, "minus_measured": {"formation energy": 0.296}, "volume_above_measured_percent": 33.4}, {"method": "PBE", "program": "our DFT code", "caution": "Some of these results are doubtful; see the notes after them.", "values": {"formation energy": -1.926}, "minus_measured": {"formation energy": 0.303}, "volume_above_measured_percent": 33.1, "vCPU_hours": 0.32, "longest_run": "Our DFT code, PBE relaxation (28 atoms, 3×3×3 k-mesh, 14 steps): 96 s on 4 vCPUs (Intel Xeon)"}, {"method": "PBEsol", "program": "our DFT code", "caution": "Some of these results are doubtful; see the notes after them.", "values": {"formation energy": -2.012}, "minus_measured": {"formation energy": 0.217}, "volume_above_measured_percent": 24.1, "vCPU_hours": 0.3, "longest_run": "Our DFT code, PBEsol single point (28 atoms, 3×3×3 k-mesh, spin-polarised): 33 s on 4 vCPUs (Intel Xeon)"}, {"method": "PBEsol", "program": "VASP 6.6.1", "caution": "Some of these results are doubtful; see the notes after them.", "values": {"formation energy": -2.019}, "minus_measured": {"formation energy": 0.21}, "volume_above_measured_percent": 24.2}, {"method": "revPBE", "program": "our DFT code", "caution": "Some of these results are doubtful; see the notes after them.", "values": {"formation energy": -1.815}, "minus_measured": {"formation energy": 0.414}, "volume_above_measured_percent": 54.8, "vCPU_hours": 0.39, "longest_run": "Our DFT code, revPBE relaxation (28 atoms, 3×3×3 k-mesh, 15 steps): 44 s on 4 vCPUs (AMD EPYC)"}, {"method": "RPBE", "program": "our DFT code", "caution": "Some of these results are doubtful; see the notes after them.", "values": {"formation energy": -1.806}, "minus_measured": {"formation energy": 0.423}, "volume_above_measured_percent": 49.9, "vCPU_hours": 0.5, "longest_run": "Our DFT code, RPBE relaxation (28 atoms, 3×3×3 k-mesh, 16 steps): 2.0 min on 4 vCPUs (Intel Xeon)"}], "GGAs with dispersion forces": [{"method": "BEEF-vdW", "program": "VASP 6.6.1", "values": {"formation energy": -1.895}, "minus_measured": {"formation energy": 0.334}, "volume_above_measured_percent": 5.4}, {"method": "optB86b-vdW", "program": "VASP 6.6.1", "values": {"formation energy": -1.989}, "minus_measured": {"formation energy": 0.24}, "volume_above_measured_percent": -3.5}, {"method": "optB88-vdW", "program": "VASP 6.6.1", "values": {"formation energy": -2.002}, "minus_measured": {"formation energy": 0.227}, "volume_above_measured_percent": -4.2}, {"method": "PBE+D3", "program": "our DFT code", "values": {"formation energy": -1.925}, "minus_measured": {"formation energy": 0.304}, "volume_above_measured_percent": -0.4, "vCPU_hours": 0.24, "longest_run": "Our DFT code, PBE+D3 relaxation (28 atoms, 3×3×3 k-mesh, 8 steps): 43 s on 4 vCPUs (Intel Xeon)"}, {"method": "rev-vdW-DF2", "program": "VASP 6.6.1", "values": {"formation energy": -1.975}, "minus_measured": {"formation energy": 0.254}, "volume_above_measured_percent": -2.0}, {"method": "revPBE+D3", "program": "our DFT code", "values": {"formation energy": -1.808}, "minus_measured": {"formation energy": 0.421}, "volume_above_measured_percent": -2.4, "vCPU_hours": 0.26, "longest_run": "Our DFT code, revPBE+D3 relaxation (28 atoms, 3×3×3 k-mesh, 9 steps): 49 s on 4 vCPUs (Intel Xeon)"}, {"method": "rVV10", "program": "VASP 6.6.1", "values": {"formation energy": -1.927}, "minus_measured": {"formation energy": 0.302}, "volume_above_measured_percent": -4.3}, {"method": "vdW-DF-cx", "program": "VASP 6.6.1", "values": {"formation energy": -1.972}, "minus_measured": {"formation energy": 0.257}, "volume_above_measured_percent": 1.6}, {"method": "vdW-DF2", "program": "VASP 6.6.1", "values": {"formation energy": -1.886}, "minus_measured": {"formation energy": 0.343}, "volume_above_measured_percent": 0.8}, {"method": "vdW-DF3-opt2", "program": "VASP 6.6.1", "values": {"formation energy": -2.003}, "minus_measured": {"formation energy": 0.226}, "volume_above_measured_percent": -4.5}, {"method": "BEEF-vdW, with its ensemble's spread", "program": "VASP 6.6.1", "relaxed_again_from": "r²SCAN+rVV10", "uncertainty_of_the_calculation": {"formation energy": 0.14}, "values": {"formation energy": -1.895}, "minus_measured": {"formation energy": 0.334}}], "meta-GGAs": [{"method": "LAK", "program": "VASP 6.6.1", "values": {"formation energy": -2.061}, "minus_measured": {"formation energy": 0.168}, "volume_above_measured_percent": -6.7}, {"method": "MS2", "program": "VASP 6.6.1", "caution": "Some of these results are doubtful; see the notes after them.", "values": {"formation energy": -1.982}, "minus_measured": {"formation energy": 0.247}, "volume_above_measured_percent": 20.9}, {"method": "revTPSS", "program": "VASP 6.6.1", "notes": ["In our tests this functional took one or more elements, which it isn't run on, to energies that seem too low by over 0.1 eV per atom. A compound could do the same."], "caution": "Some of these results are doubtful; see the notes after them.", "values": {"formation energy": -1.956}, "minus_measured": {"formation energy": 0.273}, "volume_above_measured_percent": 33.3}, {"method": "r²SCAN", "program": "our DFT code", "values": {"formation energy": -2.075}, "minus_measured": {"formation energy": 0.154}, "volume_above_measured_percent": 18.6, "vCPU_hours": 0.6, "longest_run": "Our DFT code, r²SCAN relaxation (28 atoms, 3×3×3 k-mesh, 17 steps): 42 s on 16 vCPUs (AMD EPYC)"}, {"method": "r²SCAN", "program": "VASP 6.6.1", "values": {"formation energy": -2.075}, "minus_measured": {"formation energy": 0.154}, "volume_above_measured_percent": 7.9}, {"method": "r²SCAN", "program": "ABINIT 10.8.3", "notes": ["With this program's PAW files, the formation energies of some oxides, nitrides and fluorides lay 0.04 to 0.07 eV per atom from another program's in tests."], "values": {"formation energy": -2.029}, "minus_measured": {"formation energy": 0.2}, "volume_above_measured_percent": 9.1}, {"method": "r²SCAN+D3", "program": "our DFT code", "values": {"formation energy": -2.085}, "minus_measured": {"formation energy": 0.144}, "volume_above_measured_percent": -5.7, "vCPU_hours": 0.22, "longest_run": "Our DFT code, r²SCAN+D3 single point (28 atoms, 3×3×3 k-mesh, spin-polarised): 16 s on 4 vCPUs (AMD EPYC)"}, {"method": "r²SCAN+D4", "program": "our DFT code", "values": {"formation energy": -2.094}, "minus_measured": {"formation energy": 0.135}, "volume_above_measured_percent": -5.3, "vCPU_hours": 0.26, "longest_run": "Our DFT code, r²SCAN+D4 single point (28 atoms, 3×3×3 k-mesh, spin-polarised): 16 s on 4 vCPUs (AMD EPYC)"}, {"method": "r²SCAN+rVV10", "program": "our DFT code", "values": {"formation energy": -2.102}, "minus_measured": {"formation energy": 0.127}, "volume_above_measured_percent": -6.8, "vCPU_hours": 0.27, "longest_run": "Our DFT code, r²SCAN+rVV10 single point (28 atoms, 3×3×3 k-mesh, spin-polarised): 23 s on 4 vCPUs (Intel Xeon)"}, {"method": "SCAN", "program": "VASP 6.6.1", "values": {"formation energy": -2.107}, "minus_measured": {"formation energy": 0.122}, "volume_above_measured_percent": 4.3}], "hybrid functionals": [{"method": "B3LYP", "program": "our DFT code", "caution": "Some of these results are doubtful; see the notes after them.", "values": {"formation energy": -2.034}, "minus_measured": {"formation energy": 0.195}, "volume_above_measured_percent": 29.8, "vCPU_hours": 0.83, "longest_run": "Our DFT code, r²SCAN relaxation (28 atoms, 3×3×3 k-mesh, 17 steps): 42 s on 16 vCPUs (AMD EPYC)"}, {"method": "HSE06", "program": "our DFT code", "caution": "Some of these results are doubtful; see the notes after them.", "values": {"formation energy": -2.03}, "minus_measured": {"formation energy": 0.199}, "volume_above_measured_percent": 25.5, "vCPU_hours": 0.85, "longest_run": "Our DFT code, r²SCAN relaxation (28 atoms, 3×3×3 k-mesh, 17 steps): 42 s on 16 vCPUs (AMD EPYC)"}, {"method": "HSE06", "program": "VASP 6.6.1", "caution": "Some of these results are doubtful; see the notes after them.", "values": {"formation energy": -2.033}, "minus_measured": {"formation energy": 0.196}, "volume_above_measured_percent": 25.3}, {"method": "HSE06+D3", "program": "our DFT code", "values": {"formation energy": -2.021}, "minus_measured": {"formation energy": 0.208}, "volume_above_measured_percent": -5.0, "vCPU_hours": 1.8, "longest_run": "Our DFT code, HSE06+D3 relaxation (28 atoms, 3×3×3 k-mesh, 6 steps): 5.0 min on 16 vCPUs (Intel Xeon)"}, {"method": "HSEsol", "program": "our DFT code", "values": {"formation energy": -2.104}, "minus_measured": {"formation energy": 0.125}, "volume_above_measured_percent": 19.3, "vCPU_hours": 1.4, "longest_run": "Our DFT code, HSEsol relaxation (28 atoms, 2×2×2 k-mesh, 7 steps): 2.6 min on 16 vCPUs (AMD EPYC)"}, {"method": "PBE0", "program": "our DFT code", "caution": "Some of these results are doubtful; see the notes after them.", "values": {"formation energy": -2.032}, "minus_measured": {"formation energy": 0.197}, "volume_above_measured_percent": 25.3, "vCPU_hours": 0.89, "longest_run": "Our DFT code, r²SCAN relaxation (28 atoms, 3×3×3 k-mesh, 17 steps): 42 s on 16 vCPUs (AMD EPYC)", "notes_on_the_results": {"notes": ["Its relaxed structure has space group I-43m, to within 0.1 Å."]}}, {"method": "r²SCAN0", "program": "our DFT code", "values": {"formation energy": -2.13}, "minus_measured": {"formation energy": 0.099}, "volume_above_measured_percent": 16.3, "vCPU_hours": 0.91, "longest_run": "Our DFT code, r²SCAN relaxation (28 atoms, 3×3×3 k-mesh, 17 steps): 42 s on 16 vCPUs (AMD EPYC)"}, {"method": "r²SCANh", "program": "our DFT code", "values": {"formation energy": -2.098}, "minus_measured": {"formation energy": 0.131}, "volume_above_measured_percent": 18.2, "vCPU_hours": 0.98, "longest_run": "Our DFT code, r²SCANh relaxation (28 atoms, 2×2×2 k-mesh, 5 steps): 57 s on 16 vCPUs (AMD EPYC)"}], "the RPA": [{"method": "RPA", "program": "VASP 6.6.1", "structure_from": "r²SCAN+rVV10", "uncertainty_of_the_calculation": {"formation energy": 0.03}, "notes": ["The RPA's orbitals, r²SCAN's and not PBEsol's, were chosen here partly because they matched measured energies and volumes slightly better, in tests that may have included this crystal."], "values": {"formation energy": -2.05}, "minus_measured": {"formation energy": 0.18}}]}, "without_a_value": [{"methods": ["AM05 in VASP"], "why": "It ran, and gave no value of this that we count. Its report says: Elemental O couldn't be calculated in AM05, so there is no formation energy."}, {"methods": ["r²SCAN-L in VASP"], "why": "Our set-up doesn't run it."}, {"methods": ["OFR2 in VASP"], "why": "Our set-up doesn't run it."}], "notes_on_the_results": {"notes_on_several_methods": [{"methods": ["LDA", "BLYP", "PBE", "PBEsol", "revPBE", "RPBE", "BEEF-vdW", "optB86b-vdW", "optB88-vdW", "PBE+D3", "rev-vdW-DF2", "revPBE+D3", "rVV10", "vdW-DF-cx", "vdW-DF2", "vdW-DF3-opt2", "LAK", "MS2", "revTPSS", "r²SCAN", "r²SCAN+D3", "r²SCAN+D4", "r²SCAN+rVV10", "SCAN", "B3LYP", "HSE06", "HSE06+D3", "HSEsol", "PBE0", "r²SCAN0", "r²SCANh"], "note": "Its formation energy is from black P (space group Cmce; measured enthalpies usually start from red P or else from white P, which lies higher) and O₂ molecules."}, {"methods": ["BLYP", "PBE in our DFT code", "PBEsol in our DFT code", "revPBE", "RPBE", "revTPSS", "r²SCAN in our DFT code", "B3LYP", "HSE06 in our DFT code", "HSEsol", "r²SCAN0", "r²SCANh"], "note": "Its relaxed structure has space group I-43m."}, {"methods": ["BLYP", "PBE", "PBEsol", "revPBE", "RPBE", "MS2", "revTPSS", "B3LYP", "HSE06", "PBE0"], "note": "Its layers, chains or molecules are all but unbound in this functional, so its volume probably depends on where the relaxation stopped."}, {"methods": ["PBE in VASP 6.6.1", "PBEsol in VASP 6.6.1", "MS2", "HSE06 in VASP 6.6.1"], "note": "Its relaxation moved far from the starting structure, so its bonding may differ from the real crystal's."}]}}